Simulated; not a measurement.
{"formula": "WO3", "space_group": "P2_1/c", "property": "cell", "units": {"volume": "Å³ per atom", "a": "Å", "b": "Å", "c": "Å", "β": "degrees"}, "notes": ["The measured volume is a single paper's, mostly at room temperature, and other papers' can differ from it by 1 or 2%.", "A calculated cell leaves out zero-point and thermal expansion, unless its method names them.", "The starting structure is a measured one from the Crystallography Open Database, with 32 atoms in the primitive cell.", "The ground states with a U are in PBE+U (U = 6.2 eV on W).", "The measured cell has been carried to the calculated one's setting, which needn't be its paper's.", "A method without structure_from relaxed the crystal itself. Its time sums all of its runs on this crystal, with any search of magnetic orders. A method with structure_from starts from that ground state, whose runs its time leaves out, and so does one with relaxed_again_from, which then relaxes the crystal by its own method. Runs on elements and free atoms, which many crystals share, are mostly left out too. Machines differ, so like runs' times can differ severalfold. K-points are counted before symmetry."], "measured": [{"quantity": "volume", "value": 13.24, "conditions": "at an unlisted temperature", "source": "Loopstra and Rietveld, Acta Crystallographica B 25, 1420, 1969; COD 2106382"}, {"quantity": "a", "value": 7.306, "conditions": "at an unlisted temperature", "source": "Loopstra and Rietveld, Acta Crystallographica B 25, 1420, 1969; COD 2106382"}, {"quantity": "b", "value": 7.54, "conditions": "at an unlisted temperature", "source": "Loopstra and Rietveld, Acta Crystallographica B 25, 1420, 1969; COD 2106382"}, {"quantity": "c", "value": 10.527, "conditions": "at an unlisted temperature", "source": "Loopstra and Rietveld, Acta Crystallographica B 25, 1420, 1969; COD 2106382"}, {"quantity": "β", "value": 133.06, "conditions": "at an unlisted temperature", "source": "Loopstra and Rietveld, Acta Crystallographica B 25, 1420, 1969; COD 2106382"}], "calculated": {"learned potentials": [{"method": "PET-MAD (a learned potential that was trained on r²SCAN), at its own relaxed structure and not DFT's", "program": "UPET 0.3.1; MACE 0.3.16; ASE 3.30", "calculation": "a look by learned potentials", "values": {"volume": 13.51}, "minus_measured": {"volume": 0.27}, "vCPU_hours": 2.0, "longest_run": "The learned potentials MACE-MPA-0, PET-MAD, PET-OMat and PET-OMATPES, relaxation in each (196 atoms): 4.3 min on 16 vCPUs (AMD EPYC)", "time_is_shared_with": ["PET-OMATPES"]}, {"method": "PET-OMATPES (a learned potential that was trained on r²SCAN), at its own relaxed structure and not DFT's", "program": "UPET 0.3.1; MACE 0.3.16; ASE 3.30", "calculation": "a look by learned potentials", "values": {"volume": 13.44}, "minus_measured": {"volume": 0.2}, "vCPU_hours": 2.0, "longest_run": "The learned potentials MACE-MPA-0, PET-MAD, PET-OMat and PET-OMATPES, relaxation in each (196 atoms): 4.3 min on 16 vCPUs (AMD EPYC)", "time_is_shared_with": ["PET-MAD"]}], "the local density approximation": [{"method": "LDA", "program": "our DFT code", "values": {"volume": 13.0, "a": 7.391, "b": 7.393, "c": 10.553, "β": 133.82}, "minus_measured": {"volume": -0.24, "a": 0.085, "b": -0.147, "c": 0.026, "β": 0.76}, "volume_above_measured_percent": -1.8, "vCPU_hours": 0.78, "longest_run": "Our DFT code, LDA relaxation (32 atoms, 24 k-points, 19 steps): 83 s on 16 vCPUs (Intel Xeon)"}], "GGAs": [{"method": "AM05", "program": "VASP 6.6.1", "values": {"volume": 13.95}, "minus_measured": {"volume": 0.71}, "volume_above_measured_percent": 5.4}, {"method": "BLYP", "program": "our DFT code", "values": {"volume": 14.7}, "minus_measured": {"volume": 1.46}, "volume_above_measured_percent": 11.0, "vCPU_hours": 0.41, "longest_run": "Our DFT code, BLYP relaxation (32 atoms, 3×3×3 k-mesh, 13 steps): 34 s on 16 vCPUs (Intel Xeon)"}, {"method": "PBE", "program": "VASP 6.6.1", "values": {"volume": 14.33}, "minus_measured": {"volume": 1.09}, "volume_above_measured_percent": 8.2}, {"method": "PBE", "program": "our DFT code", "values": {"volume": 14.33}, "minus_measured": {"volume": 1.09}, "volume_above_measured_percent": 8.2, "vCPU_hours": 0.73, "longest_run": "Our DFT code, PBE single point (32 atoms, 24 k-points, spin-polarised): 53 s on 4 vCPUs (Intel Xeon)"}, {"method": "PBEsol", "program": "our DFT code", "values": {"volume": 13.71}, "minus_measured": {"volume": 0.47}, "volume_above_measured_percent": 3.6, "vCPU_hours": 0.53, "longest_run": "Our DFT code, PBEsol single point with band energies (32 atoms, 3×3×3 k-mesh, bands at 46 k-points): 35 s on 16 vCPUs (Intel Xeon)"}, {"method": "PBEsol", "program": "VASP 6.6.1", "values": {"volume": 13.71}, "minus_measured": {"volume": 0.47}, "volume_above_measured_percent": 3.5}, {"method": "revPBE", "program": "our DFT code", "values": {"volume": 14.64}, "minus_measured": {"volume": 1.4}, "volume_above_measured_percent": 10.5, "vCPU_hours": 0.37, "longest_run": "Our DFT code, revPBE relaxation (32 atoms, 3×3×3 k-mesh, 12 steps): 23 s on 16 vCPUs (AMD EPYC)"}, {"method": "RPBE", "program": "our DFT code", "values": {"volume": 14.75}, "minus_measured": {"volume": 1.51}, "volume_above_measured_percent": 11.4, "vCPU_hours": 0.56, "longest_run": "Our DFT code, RPBE single point (32 atoms, 24 k-points, spin-polarised): 53 s on 4 vCPUs (Intel Xeon)"}], "GGAs with dispersion forces": [{"method": "BEEF-vdW", "program": "VASP 6.6.1", "values": {"volume": 14.25, "a": 7.447, "b": 7.718, "c": 10.872, "β": 133.12}, "minus_measured": {"volume": 1.01, "a": 0.141, "b": 0.178, "c": 0.345, "β": 0.06}, "volume_above_measured_percent": 7.6, "notes_on_the_results": {"notes": ["Its relaxed structure has space group Pbcn, to within 0.1 Å."]}}, {"method": "optB86b-vdW", "program": "VASP 6.6.1", "values": {"volume": 13.1, "a": 7.45, "b": 7.405, "c": 10.502, "β": 133.65}, "minus_measured": {"volume": -0.14, "a": 0.144, "b": -0.135, "c": -0.025, "β": 0.59}, "volume_above_measured_percent": -1.1}, {"method": "optB88-vdW", "program": "VASP 6.6.1", "values": {"volume": 13.23, "a": 7.47, "b": 7.423, "c": 10.55, "β": 133.64}, "minus_measured": {"volume": -0.01, "a": 0.164, "b": -0.117, "c": 0.023, "β": 0.58}, "volume_above_measured_percent": -0.1}, {"method": "PBE+D3", "program": "our DFT code", "caution": "Some of these results are doubtful; see the notes after them.", "values": {"volume": 14.06, "a": 7.418, "b": 7.631, "c": 10.865, "β": 132.99}, "minus_measured": {"volume": 0.82, "a": 0.112, "b": 0.091, "c": 0.338, "β": -0.07}, "volume_above_measured_percent": 6.2, "vCPU_hours": 0.69, "longest_run": "Our DFT code, PBE+D3 single point (32 atoms, 3×3×3 k-mesh, spin-polarised): 52 s on 4 vCPUs (Intel Xeon)", "notes_on_the_results": {"notes": ["Its relaxed structure has space group Pbcn, to within 0.1 Å.", "D3's coefficients change steeply with this crystal's size, which may have given it a false cell, energy, modulus or magnetic order."]}}, {"method": "rev-vdW-DF2", "program": "VASP 6.6.1", "values": {"volume": 13.23, "a": 7.483, "b": 7.423, "c": 10.557, "β": 133.77}, "minus_measured": {"volume": -0.01, "a": 0.177, "b": -0.117, "c": 0.03, "β": 0.71}, "volume_above_measured_percent": -0.1}, {"method": "revPBE+D3", "program": "our DFT code", "caution": "Some of these results are doubtful; see the notes after them.", "values": {"volume": 13.73, "a": 7.356, "b": 7.51, "c": 10.732, "β": 132.19}, "minus_measured": {"volume": 0.49, "a": 0.05, "b": -0.03, "c": 0.205, "β": -0.87}, "volume_above_measured_percent": 3.7, "vCPU_hours": 0.51, "longest_run": "Our DFT code, revPBE+D3 relaxation (32 atoms, 3×3×3 k-mesh, 17 steps): 41 s on 16 vCPUs (Intel Xeon)", "notes_on_the_results": {"notes": ["D3's coefficients change steeply with this crystal's size, which may have given it a false cell, energy, modulus or magnetic order."]}}, {"method": "rVV10", "program": "VASP 6.6.1", "caution": "Some of these results are doubtful; see the notes after them.", "values": {"volume": 13.51}, "minus_measured": {"volume": 0.27}, "volume_above_measured_percent": 2.0, "notes_on_the_results": {"notes": ["Its relaxation moved far from the starting structure, so its bonding may differ from the real crystal's."]}}, {"method": "vdW-DF-cx", "program": "VASP 6.6.1", "values": {"volume": 13.07, "a": 7.463, "b": 7.395, "c": 10.499, "β": 133.81}, "minus_measured": {"volume": -0.17, "a": 0.157, "b": -0.145, "c": -0.028, "β": 0.75}, "volume_above_measured_percent": -1.3}, {"method": "vdW-DF2", "program": "VASP 6.6.1", "caution": "Some of these results are doubtful; see the notes after them.", "values": {"volume": 14.35}, "minus_measured": {"volume": 1.11}, "volume_above_measured_percent": 8.4, "notes_on_the_results": {"notes": ["Its relaxation moved far from the starting structure, so its bonding may differ from the real crystal's."]}}, {"method": "vdW-DF3-opt2", "program": "VASP 6.6.1", "values": {"volume": 13.14, "a": 7.457, "b": 7.407, "c": 10.524, "β": 133.68}, "minus_measured": {"volume": -0.1, "a": 0.151, "b": -0.133, "c": -0.003, "β": 0.62}, "volume_above_measured_percent": -0.8}], "meta-GGAs": [{"method": "LAK", "program": "VASP 6.6.1", "values": {"volume": 13.51, "a": 7.33, "b": 7.564, "c": 10.612, "β": 132.71}, "minus_measured": {"volume": 0.27, "a": 0.024, "b": 0.024, "c": 0.085, "β": -0.35}, "volume_above_measured_percent": 2.0}, {"method": "MS2", "program": "VASP 6.6.1", "values": {"volume": 13.56, "a": 7.387, "b": 7.567, "c": 10.69, "β": 133.44}, "minus_measured": {"volume": 0.32, "a": 0.081, "b": 0.027, "c": 0.163, "β": 0.38}, "volume_above_measured_percent": 2.4}, {"method": "revTPSS", "program": "VASP 6.6.1", "values": {"volume": 14.12}, "minus_measured": {"volume": 0.88}, "volume_above_measured_percent": 6.6}, {"method": "r²SCAN", "program": "our DFT code", "values": {"volume": 13.41, "a": 7.341, "b": 7.554, "c": 10.603, "β": 133.12}, "minus_measured": {"volume": 0.17, "a": 0.035, "b": 0.014, "c": 0.076, "β": 0.06}, "volume_above_measured_percent": 1.3, "vCPU_hours": 0.99, "longest_run": "Our DFT code, r²SCAN relaxation (32 atoms, 3×3×3 k-mesh, 9 steps): 7.4 min on 4 vCPUs (AMD EPYC 7R43)"}, {"method": "r²SCAN", "program": "VASP 6.6.1", "values": {"volume": 13.38, "a": 7.353, "b": 7.53, "c": 10.601, "β": 133.18}, "minus_measured": {"volume": 0.14, "a": 0.047, "b": -0.01, "c": 0.074, "β": 0.12}, "volume_above_measured_percent": 1.0}, {"method": "r²SCAN", "program": "ABINIT 10.8.3", "values": {"volume": 13.48, "a": 7.351, "b": 7.567, "c": 10.626, "β": 133.14}, "minus_measured": {"volume": 0.24, "a": 0.045, "b": 0.027, "c": 0.099, "β": 0.08}, "volume_above_measured_percent": 1.8}, {"method": "r²SCAN+D3", "program": "our DFT code", "caution": "Some of these results are doubtful; see the notes after them.", "values": {"volume": 13.08, "a": 7.305, "b": 7.479, "c": 10.482, "β": 133.03}, "minus_measured": {"volume": -0.16, "a": -0.001, "b": -0.061, "c": -0.045, "β": -0.03}, "volume_above_measured_percent": -1.2, "vCPU_hours": 0.53, "longest_run": "Our DFT code, r²SCAN+D3 single point (32 atoms, 96 k-points): 36 s on 16 vCPUs (Intel Xeon)", "notes_on_the_results": {"notes": ["D3's coefficients change steeply with this crystal's size, which may have given it a false cell, energy, modulus or magnetic order."]}}, {"method": "r²SCAN+D4", "program": "our DFT code", "values": {"volume": 13.1, "a": 7.306, "b": 7.483, "c": 10.49, "β": 133.03}, "minus_measured": {"volume": -0.14, "a": 0.0, "b": -0.057, "c": -0.037, "β": -0.03}, "volume_above_measured_percent": -1.0, "vCPU_hours": 0.43, "longest_run": "Our DFT code, r²SCAN+D4 single point (32 atoms, 3×3×3 k-mesh, spin-polarised): 26 s on 16 vCPUs (Intel Xeon)"}, {"method": "r²SCAN+rVV10", "program": "our DFT code", "values": {"volume": 12.83, "a": 7.382, "b": 7.351, "c": 10.428, "β": 133.49}, "minus_measured": {"volume": -0.41, "a": 0.076, "b": -0.189, "c": -0.099, "β": 0.43}, "volume_above_measured_percent": -3.1, "vCPU_hours": 0.57, "longest_run": "Our DFT code, r²SCAN+rVV10 single point (32 atoms, 3×3×3 k-mesh, spin-polarised): 35 s on 4 vCPUs (Intel Xeon 6975P-C)"}, {"method": "SCAN", "program": "VASP 6.6.1", "values": {"volume": 13.19, "a": 7.268, "b": 7.532, "c": 10.524, "β": 132.89}, "minus_measured": {"volume": -0.05, "a": -0.038, "b": -0.008, "c": -0.003, "β": -0.17}, "volume_above_measured_percent": -0.4}], "functionals with a Hubbard U": [{"method": "PBE+U", "program": "our DFT code", "values": {"volume": 14.25}, "minus_measured": {"volume": 1.01}, "volume_above_measured_percent": 7.6, "vCPU_hours": 0.76, "longest_run": "Our DFT code, PBE+U single point (32 atoms, 24 k-points, spin-polarised): 56 s on 4 vCPUs (Intel Xeon)"}], "hybrid functionals": [{"method": "B3LYP", "program": "our DFT code", "values": {"volume": 14.23}, "minus_measured": {"volume": 0.99}, "volume_above_measured_percent": 7.5, "vCPU_hours": 2.3, "longest_run": "Our DFT code, B3LYP relaxation (32 atoms, 16 k-points, 8 steps): 5.1 min on 16 vCPUs (Intel Xeon)"}, {"method": "HSE06", "program": "our DFT code", "values": {"volume": 13.88}, "minus_measured": {"volume": 0.64}, "volume_above_measured_percent": 4.8, "vCPU_hours": 8.1, "longest_run": "Our DFT code, HSE06 relaxation (32 atoms, 16 k-points, 12 steps): 16 min on 16 vCPUs (AMD EPYC)"}, {"method": "HSE06", "program": "VASP 6.6.1", "values": {"volume": 13.91}, "minus_measured": {"volume": 0.67}, "volume_above_measured_percent": 5.0}, {"method": "HSE06+D3", "program": "our DFT code", "values": {"volume": 13.08, "a": 7.446, "b": 7.395, "c": 10.555, "β": 133.94}, "minus_measured": {"volume": -0.16, "a": 0.14, "b": -0.145, "c": 0.028, "β": 0.88}, "volume_above_measured_percent": -1.2, "vCPU_hours": 1.8, "longest_run": "Our DFT code, HSE06+D3 relaxation (32 atoms, 16 k-points, 7 steps): 3.3 min on 16 vCPUs (Intel Xeon)"}, {"method": "HSEsol", "program": "our DFT code", "values": {"volume": 13.47}, "minus_measured": {"volume": 0.23}, "volume_above_measured_percent": 1.7, "vCPU_hours": 9.0, "longest_run": "Our DFT code, HSEsol relaxation (32 atoms, 16 k-points, 11 steps): 28 min on 16 vCPUs (Intel Xeon)"}, {"method": "PBE0", "program": "our DFT code", "values": {"volume": 13.88}, "minus_measured": {"volume": 0.64}, "volume_above_measured_percent": 4.8, "vCPU_hours": 2.1, "longest_run": "Our DFT code, PBE0 relaxation (32 atoms, 16 k-points, 9 steps): 3.9 min on 16 vCPUs (AMD EPYC)"}, {"method": "r²SCAN0", "program": "our DFT code", "values": {"volume": 13.33, "a": 7.301, "b": 7.551, "c": 10.602, "β": 133.15}, "minus_measured": {"volume": 0.09, "a": -0.005, "b": 0.011, "c": 0.075, "β": 0.09}, "volume_above_measured_percent": 0.6, "vCPU_hours": 1.7, "longest_run": "Our DFT code, r²SCAN0 relaxation (32 atoms, 16 k-points, 7 steps): 3.2 min on 16 vCPUs (AMD EPYC)"}, {"method": "r²SCANh", "program": "our DFT code", "values": {"volume": 13.36, "a": 7.32, "b": 7.553, "c": 10.595, "β": 133.11}, "minus_measured": {"volume": 0.12, "a": 0.014, "b": 0.013, "c": 0.068, "β": 0.05}, "volume_above_measured_percent": 0.9, "vCPU_hours": 0.99, "longest_run": "Our DFT code, r²SCANh relaxation (32 atoms, 16 k-points, 6 steps): 70 s on 16 vCPUs (AMD EPYC)"}]}, "without_a_value": [{"methods": ["r²SCAN-L in VASP"], "why": "Our set-up doesn't run it."}, {"methods": ["OFR2 in VASP"], "why": "Our set-up doesn't run it."}], "notes_on_the_results": {"notes_on_several_methods": [{"methods": ["AM05", "PBE in VASP 6.6.1", "HSE06", "PBE0"], "note": "Its relaxed structure has space group Pbcm, to within 0.1 Å."}, {"methods": ["BLYP", "PBE in our DFT code", "revPBE", "RPBE", "B3LYP"], "note": "Its relaxed structure has space group Pbcm."}, {"methods": ["PBEsol", "revTPSS", "PBE+U", "HSEsol"], "note": "Its relaxed structure has space group Pbcn."}]}}